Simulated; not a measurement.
{"formula": "ZnO", "space_group": "P6_3mc", "property": "heat capacity and entropy", "units": {"heat capacity": "J/(K·mol of atoms)", "standard entropy": "J/(K·mol of atoms)"}, "notes": ["A measured heat capacity is at constant pressure, and so tends to lie above one at constant volume. It also includes any share of the spins and of the conduction electrons.", "A measured entropy includes any share of the spins and of the conduction electrons, and what expansion adds, which a value at a fixed volume leaves out.", "The starting structure is a measured one from the Crystallography Open Database, with 4 atoms in the primitive cell.", "A method without structure_from relaxed the crystal itself. Its time sums all of its runs on this crystal, with any search of magnetic orders. A method with structure_from starts from that ground state, whose runs its time leaves out, and so does one with relaxed_again_from, which then relaxes the crystal by its own method. Runs on elements and free atoms, which many crystals share, are mostly left out too. Machines differ, so like runs' times can differ severalfold. K-points are counted before symmetry."], "measured": [{"quantity": "heat capacity", "value": 20.21, "conditions": "at 298 K", "source": "assessed by Robie and Hemingway, U.S. Geological Survey Bulletin 2131, 1995"}, {"quantity": "standard entropy", "value": 21.58, "conditions": "at 298.15 K, by adiabatic calorimetry", "source": "Robie et al., Journal of Chemical Thermodynamics, 1989"}], "calculated": {"learned potentials": [{"method": "PET-MAD", "program": "the learned potential PET-MAD", "relaxed_again_from": "r²SCAN", "calculation": "harmonic phonons in a learned potential", "qualified_as": {"heat capacity": "harmonic, at constant volume, on a structure that the potential relaxed and DFT didn't, at 298 K", "standard entropy": "harmonic, on a structure that the potential relaxed and DFT didn't, at 298 K"}, "values": {"heat capacity": 19.9, "standard entropy": 21.9}, "minus_measured": {"heat capacity": -0.3, "standard entropy": 0.3}, "vCPU_hours": 0.031, "longest_run": "phonopy, phonon spectrum and thermal properties from given force constants (4 atoms): 1 s on 4 vCPUs (Intel Xeon)"}, {"method": "PET-OMAD", "program": "the learned potential PET-OMAD", "relaxed_again_from": "r²SCAN", "calculation": "harmonic phonons in a learned potential", "qualified_as": {"heat capacity": "harmonic, at constant volume, on a structure that the potential relaxed and DFT didn't, at 298 K", "standard entropy": "harmonic, on a structure that the potential relaxed and DFT didn't, at 298 K"}, "values": {"heat capacity": 20.2, "standard entropy": 22.8}, "minus_measured": {"heat capacity": 0.0, "standard entropy": 1.2}, "vCPU_hours": 0.027, "longest_run": "phonopy, phonon spectrum and thermal properties from given force constants (4 atoms): 2 s on 4 vCPUs (Intel Xeon)"}, {"method": "PET-OMat", "program": "the learned potential PET-OMat", "relaxed_again_from": "r²SCAN", "calculation": "harmonic phonons in a learned potential", "qualified_as": {"heat capacity": "harmonic, at constant volume, on a structure that the potential relaxed and DFT didn't, at 298 K", "standard entropy": "harmonic, on a structure that the potential relaxed and DFT didn't, at 298 K"}, "values": {"heat capacity": 20.4, "standard entropy": 22.8}, "minus_measured": {"heat capacity": 0.2, "standard entropy": 1.2}, "vCPU_hours": 0.022, "longest_run": "phonopy, phonon spectrum and thermal properties from given force constants (4 atoms): 2 s on 4 vCPUs (Intel Xeon)"}], "GGAs": [{"method": "PBEsol", "program": "dft", "relaxed_again_from": "r²SCAN", "calculation": "harmonic phonons", "qualified_as": {"heat capacity": "harmonic, at constant volume, at 298 K, on the crystal relaxed again in that", "standard entropy": "harmonic, at 298 K, on the crystal relaxed again in that"}, "values": {"heat capacity": 20.1, "standard entropy": 22.6}, "minus_measured": {"heat capacity": -0.1, "standard entropy": 1.0}, "vCPU_hours": 3.2, "longest_run": "PBEsol single point (4 atoms, 1,536 k-points): 65 s on 4 vCPUs (Intel Xeon)"}], "meta-GGAs": [{"method": "r²SCAN", "program": "dft", "structure_from": "r²SCAN", "calculation": "harmonic phonons", "qualified_as": {"heat capacity": "harmonic, at constant volume, at 298 K", "standard entropy": "harmonic, at 298 K"}, "values": {"heat capacity": 19.9, "standard entropy": 22.0}, "minus_measured": {"heat capacity": -0.3, "standard entropy": 0.4}, "vCPU_hours": 1.9, "longest_run": "r²SCAN DFPT permittivity and Born charges with their ground state (4 atoms, 600 k-points, 1,568-point k-mesh for the field's response in a reduced basis): 1.7 min on 4 vCPUs (Intel Xeon)"}]}}